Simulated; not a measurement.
{"formula": "FeSi2", "space_group": "Cmce", "property": "cell", "units": {"volume": "Å³ per atom", "a": "Å", "b": "Å", "c": "Å"}, "notes": ["The measured volume is a single paper's, mostly at room temperature, and other papers' can differ from it by 1 or 2%.", "A calculated cell leaves out zero-point and thermal expansion, unless its method names them.", "The starting structure is a measured one from the Crystallography Open Database, with 24 atoms in the primitive cell.", "Each ground state has the lowest of a few collinear magnetic orders, which needn't be the real crystal's.", "A method without structure_from relaxed the crystal itself. Its time sums all of its runs on this crystal, with any search of magnetic orders. A method with structure_from starts from that ground state, whose runs its time leaves out, and so does one with relaxed_again_from, which then relaxes the crystal by its own method. Runs on elements and free atoms, which many crystals share, are mostly left out too. Machines differ, so like runs' times can differ severalfold. K-points are counted before symmetry."], "measured": [{"quantity": "volume", "value": 12.54, "conditions": "at an unlisted temperature", "source": "Dusausoy et al., Acta Crystallographica B 27, 1209, 1971; COD 2106045"}, {"quantity": "a", "value": 9.863, "conditions": "at an unlisted temperature", "source": "Dusausoy et al., Acta Crystallographica B 27, 1209, 1971; COD 2106045"}, {"quantity": "b", "value": 7.791, "conditions": "at an unlisted temperature", "source": "Dusausoy et al., Acta Crystallographica B 27, 1209, 1971; COD 2106045"}, {"quantity": "c", "value": 7.833, "conditions": "at an unlisted temperature", "source": "Dusausoy et al., Acta Crystallographica B 27, 1209, 1971; COD 2106045"}], "calculated": {"the local density approximation": [{"method": "LDA", "program": "our DFT code", "values": {"volume": 11.92, "a": 9.725, "b": 7.65, "c": 7.687}, "minus_measured": {"volume": -0.62, "a": -0.138, "b": -0.141, "c": -0.146}, "volume_above_measured_percent": -5.0, "magnetic_order": "none", "vCPU_hours": 0.13, "longest_run": "Our DFT code, LDA single point (24 atoms, 128 k-points): 13 s on 4 vCPUs (AMD EPYC)"}], "GGAs": [{"method": "AM05", "program": "VASP 6.6.1", "values": {"volume": 12.11, "a": 9.756, "b": 7.702, "c": 7.733}, "minus_measured": {"volume": -0.43, "a": -0.107, "b": -0.089, "c": -0.1}, "volume_above_measured_percent": -3.5, "magnetic_order": "none"}, {"method": "BLYP", "program": "our DFT code", "values": {"volume": 13.07, "a": 10.082, "b": 7.849, "c": 7.931}, "minus_measured": {"volume": 0.53, "a": 0.219, "b": 0.058, "c": 0.098}, "volume_above_measured_percent": 4.3, "magnetic_order": "none", "vCPU_hours": 0.16, "longest_run": "Our DFT code, BLYP single point with band energies (24 atoms, 72 k-points, bands at 102 k-points): 15 s on 16 vCPUs (AMD EPYC)"}, {"method": "PBE", "program": "our DFT code", "values": {"volume": 12.49, "a": 9.873, "b": 7.77, "c": 7.817}, "minus_measured": {"volume": -0.05, "a": 0.01, "b": -0.021, "c": -0.016}, "volume_above_measured_percent": -0.4, "magnetic_order": "none", "vCPU_hours": 0.15, "longest_run": "Our DFT code, PBE single point with band energies (24 atoms, 72 k-points, bands at 102 k-points): 17 s on 16 vCPUs (AMD EPYC)"}, {"method": "PBEsol", "program": "our DFT code", "values": {"volume": 12.17, "a": 9.783, "b": 7.708, "c": 7.745}, "minus_measured": {"volume": -0.37, "a": -0.08, "b": -0.083, "c": -0.088}, "volume_above_measured_percent": -3.0, "magnetic_order": "none", "vCPU_hours": 0.14, "longest_run": "Our DFT code, PBEsol single point (24 atoms, 36 k-points, spin-polarised): 13 s on 4 vCPUs (AMD EPYC)"}, {"method": "revPBE", "program": "our DFT code", "values": {"volume": 12.65, "a": 9.912, "b": 7.802, "c": 7.85}, "minus_measured": {"volume": 0.11, "a": 0.049, "b": 0.011, "c": 0.017}, "volume_above_measured_percent": 0.9, "magnetic_order": "none", "vCPU_hours": 0.15, "longest_run": "Our DFT code, revPBE single point with band energies (24 atoms, 72 k-points, bands at 102 k-points): 16 s on 16 vCPUs (AMD EPYC)"}, {"method": "RPBE", "program": "our DFT code", "values": {"volume": 12.7, "a": 9.927, "b": 7.813, "c": 7.862}, "minus_measured": {"volume": 0.16, "a": 0.064, "b": 0.022, "c": 0.029}, "volume_above_measured_percent": 1.3, "magnetic_order": "none", "vCPU_hours": 0.16, "longest_run": "Our DFT code, RPBE single point with band energies (24 atoms, 72 k-points, bands at 102 k-points): 16 s on 16 vCPUs (AMD EPYC)"}], "GGAs with dispersion forces": [{"method": "BEEF-vdW", "program": "VASP 6.6.1", "values": {"volume": 12.45, "a": 9.853, "b": 7.764, "c": 7.812}, "minus_measured": {"volume": -0.09, "a": -0.01, "b": -0.027, "c": -0.021}, "volume_above_measured_percent": -0.7, "magnetic_order": "none"}, {"method": "optB86b-vdW", "program": "VASP 6.6.1", "values": {"volume": 12.4, "a": 9.857, "b": 7.747, "c": 7.796}, "minus_measured": {"volume": -0.14, "a": -0.006, "b": -0.044, "c": -0.037}, "volume_above_measured_percent": -1.1, "magnetic_order": "none"}, {"method": "optB88-vdW", "program": "VASP 6.6.1", "values": {"volume": 12.6, "a": 9.93, "b": 7.774, "c": 7.837}, "minus_measured": {"volume": 0.06, "a": 0.067, "b": -0.017, "c": 0.004}, "volume_above_measured_percent": 0.5, "magnetic_order": "none"}, {"method": "PBE+D3", "program": "our DFT code", "values": {"volume": 12.1, "a": 9.752, "b": 7.699, "c": 7.737}, "minus_measured": {"volume": -0.44, "a": -0.111, "b": -0.092, "c": -0.096}, "volume_above_measured_percent": -3.5, "magnetic_order": "none", "vCPU_hours": 0.17, "longest_run": "Our DFT code, PBE+D3 single point with band energies (24 atoms, 72 k-points, bands at 102 k-points): 21 s on 16 vCPUs (Intel Xeon)"}, {"method": "rev-vdW-DF2", "program": "VASP 6.6.1", "values": {"volume": 12.41, "a": 9.862, "b": 7.749, "c": 7.798}, "minus_measured": {"volume": -0.13, "a": -0.001, "b": -0.042, "c": -0.035}, "volume_above_measured_percent": -1.0, "magnetic_order": "none"}, {"method": "revPBE+D3", "program": "our DFT code", "values": {"volume": 11.89, "a": 9.68, "b": 7.662, "c": 7.694}, "minus_measured": {"volume": -0.65, "a": -0.183, "b": -0.129, "c": -0.139}, "volume_above_measured_percent": -5.2, "magnetic_order": "none", "vCPU_hours": 0.16, "longest_run": "Our DFT code, revPBE+D3 single point with band energies (24 atoms, 72 k-points, bands at 102 k-points): 16 s on 16 vCPUs (Intel Xeon)"}, {"method": "rVV10", "program": "VASP 6.6.1", "values": {"volume": 12.69, "a": 9.931, "b": 7.803, "c": 7.859}, "minus_measured": {"volume": 0.15, "a": 0.068, "b": 0.012, "c": 0.026}, "volume_above_measured_percent": 1.2, "magnetic_order": "none"}, {"method": "vdW-DF-cx", "program": "VASP 6.6.1", "values": {"volume": 12.29, "a": 9.821, "b": 7.729, "c": 7.771}, "minus_measured": {"volume": -0.25, "a": -0.042, "b": -0.062, "c": -0.062}, "volume_above_measured_percent": -2.0, "magnetic_order": "none"}, {"method": "vdW-DF2", "program": "VASP 6.6.1", "values": {"volume": 13.27, "a": 10.126, "b": 7.887, "c": 7.978}, "minus_measured": {"volume": 0.73, "a": 0.263, "b": 0.096, "c": 0.145}, "volume_above_measured_percent": 5.9, "magnetic_order": "none"}, {"method": "vdW-DF3-opt2", "program": "VASP 6.6.1", "values": {"volume": 12.38, "a": 9.851, "b": 7.742, "c": 7.79}, "minus_measured": {"volume": -0.16, "a": -0.012, "b": -0.049, "c": -0.043}, "volume_above_measured_percent": -1.3, "magnetic_order": "none"}], "meta-GGAs": [{"method": "LAK", "program": "VASP 6.6.1", "values": {"volume": 12.37, "a": 9.836, "b": 7.733, "c": 7.804}, "minus_measured": {"volume": -0.17, "a": -0.027, "b": -0.058, "c": -0.029}, "volume_above_measured_percent": -1.4, "magnetic_order": "none"}, {"method": "MS2", "program": "VASP 6.6.1", "values": {"volume": 12.18, "a": 9.777, "b": 7.685, "c": 7.784}, "minus_measured": {"volume": -0.36, "a": -0.086, "b": -0.106, "c": -0.049}, "volume_above_measured_percent": -2.8, "magnetic_order": "none"}, {"method": "OFR2", "program": "VASP 6.6.1", "values": {"volume": 12.23, "a": 9.818, "b": 7.707, "c": 7.757}, "minus_measured": {"volume": -0.31, "a": -0.045, "b": -0.084, "c": -0.076}, "volume_above_measured_percent": -2.5, "magnetic_order": "none"}, {"method": "revTPSS", "program": "VASP 6.6.1", "values": {"volume": 12.07, "a": 9.729, "b": 7.701, "c": 7.734}, "minus_measured": {"volume": -0.47, "a": -0.134, "b": -0.09, "c": -0.099}, "volume_above_measured_percent": -3.7, "magnetic_order": "none"}, {"method": "r²SCAN", "program": "our DFT code", "values": {"volume": 12.22, "a": 9.815, "b": 7.704, "c": 7.755}, "minus_measured": {"volume": -0.32, "a": -0.048, "b": -0.087, "c": -0.078}, "volume_above_measured_percent": -2.6, "magnetic_order": "none", "vCPU_hours": 0.19, "longest_run": "Our DFT code, r²SCAN single point (24 atoms, 128 k-points): 75 s on 4 vCPUs (AMD EPYC 7571)"}, {"method": "r²SCAN", "program": "VASP 6.6.1", "values": {"volume": 12.2, "a": 9.81, "b": 7.7, "c": 7.751}, "minus_measured": {"volume": -0.34, "a": -0.053, "b": -0.091, "c": -0.082}, "volume_above_measured_percent": -2.7, "magnetic_order": "none"}, {"method": "r²SCAN+D3", "program": "our DFT code", "values": {"volume": 12.04, "a": 9.761, "b": 7.673, "c": 7.72}, "minus_measured": {"volume": -0.5, "a": -0.102, "b": -0.118, "c": -0.113}, "volume_above_measured_percent": -4.0, "magnetic_order": "none", "vCPU_hours": 0.21, "longest_run": "Our DFT code, r²SCAN+D3 single point (24 atoms, 36 k-points, spin-polarised): 18 s on 4 vCPUs (AMD EPYC)"}, {"method": "r²SCAN+D4", "program": "our DFT code", "values": {"volume": 12.1, "a": 9.779, "b": 7.684, "c": 7.731}, "minus_measured": {"volume": -0.44, "a": -0.084, "b": -0.107, "c": -0.102}, "volume_above_measured_percent": -3.5, "magnetic_order": "none", "vCPU_hours": 0.21, "longest_run": "Our DFT code, r²SCAN+D4 single point (24 atoms, 36 k-points, spin-polarised): 18 s on 4 vCPUs (AMD EPYC)"}, {"method": "r²SCAN+rVV10", "program": "our DFT code", "values": {"volume": 12.16, "a": 9.795, "b": 7.694, "c": 7.743}, "minus_measured": {"volume": -0.38, "a": -0.068, "b": -0.097, "c": -0.09}, "volume_above_measured_percent": -3.0, "magnetic_order": "none", "vCPU_hours": 0.25, "longest_run": "Our DFT code, r²SCAN+rVV10 single point (24 atoms, 36 k-points, spin-polarised): 19 s on 4 vCPUs (AMD EPYC)"}], "hybrid functionals": [{"method": "B3LYP", "program": "our DFT code", "values": {"volume": 12.5, "a": 9.938, "b": 7.717, "c": 7.822}, "minus_measured": {"volume": -0.04, "a": 0.075, "b": -0.074, "c": -0.011}, "volume_above_measured_percent": -0.3, "magnetic_order": "none", "vCPU_hours": 3.8, "longest_run": "Our DFT code, B3LYP single point (24 atoms, 32 k-points, spin-polarised): 6.9 min on 16 vCPUs (AMD EPYC)"}, {"method": "HSE06", "program": "our DFT code", "values": {"volume": 12.05, "a": 9.779, "b": 7.65, "c": 7.728}, "minus_measured": {"volume": -0.49, "a": -0.084, "b": -0.141, "c": -0.105}, "volume_above_measured_percent": -3.9, "magnetic_order": "none", "vCPU_hours": 6.3, "longest_run": "Our DFT code, HSE06 single point (24 atoms, 32 k-points, spin-polarised): 6.7 min on 16 vCPUs (AMD EPYC)"}, {"method": "HSE06+D3", "program": "our DFT code", "values": {"volume": 11.62, "a": 9.643, "b": 7.576, "c": 7.638}, "minus_measured": {"volume": -0.92, "a": -0.22, "b": -0.215, "c": -0.195}, "volume_above_measured_percent": -7.3, "magnetic_order": "none", "vCPU_hours": 8.2, "longest_run": "Our DFT code, HSE06+D3 single point (24 atoms, 32 k-points, spin-polarised): 8.2 min on 16 vCPUs (AMD EPYC)"}, {"method": "HSEsol", "program": "our DFT code", "values": {"volume": 11.83, "a": 9.717, "b": 7.612, "c": 7.68}, "minus_measured": {"volume": -0.71, "a": -0.146, "b": -0.179, "c": -0.153}, "volume_above_measured_percent": -5.6, "magnetic_order": "none", "vCPU_hours": 4.6, "longest_run": "Our DFT code, HSEsol relaxation (24 atoms, 32 k-points, 5 steps): 5.5 min on 16 vCPUs (AMD EPYC)"}, {"method": "PBE0", "program": "our DFT code", "values": {"volume": 12.02, "a": 9.77, "b": 7.647, "c": 7.724}, "minus_measured": {"volume": -0.52, "a": -0.093, "b": -0.144, "c": -0.109}, "volume_above_measured_percent": -4.1, "magnetic_order": "none", "vCPU_hours": 9.6, "longest_run": "Our DFT code, PBE0 relaxation (24 atoms, 32 k-points, spin-polarised, 8 steps): 12 min on 16 vCPUs (Intel Xeon)"}, {"method": "r²SCAN0", "program": "our DFT code", "values": {"volume": 12.31, "a": 9.853, "b": 7.705, "c": 7.783}, "minus_measured": {"volume": -0.23, "a": -0.01, "b": -0.086, "c": -0.05}, "volume_above_measured_percent": -1.8, "magnetic_order": "ferrimagnetic", "vCPU_hours": 9.3, "longest_run": "Our DFT code, r²SCAN0 relaxation (24 atoms, 32 k-points, spin-polarised, 5 steps): 11 min on 16 vCPUs (AMD EPYC)"}, {"method": "r²SCANh", "program": "our DFT code", "values": {"volume": 12.07, "a": 9.781, "b": 7.665, "c": 7.725}, "minus_measured": {"volume": -0.47, "a": -0.082, "b": -0.126, "c": -0.108}, "volume_above_measured_percent": -3.8, "magnetic_order": "none", "vCPU_hours": 3.2, "longest_run": "Our DFT code, r²SCANh single point, with its SCF unconverged (24 atoms, 32 k-points, spin-polarised): 3.8 min on 16 vCPUs (AMD EPYC)"}]}, "without_a_value": [{"methods": ["SCAN in VASP"], "why": "Our set-up doesn't run it."}, {"methods": ["PBE+U in our DFT code"], "why": "Our set-up doesn't run it: PBE+U's Hubbard U and elements' energies were fitted to oxides, and don't hold in an alloy."}]}